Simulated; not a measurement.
{"formula": "Ba3NiTa2O9", "space_group": "P-3m1", "property": "cell", "units": {"volume": "Å³ per atom", "a": "Å", "c": "Å"}, "notes": ["The measured volume is a single paper's, mostly at room temperature, and other papers' can differ from it by 1 or 2%.", "A calculated cell leaves out zero-point and thermal expansion, unless its method names them.", "The starting structure is a measured one from the Crystallography Open Database, with 15 atoms in the primitive cell.", "The ground states with a U are in r²SCAN+U (U = 2.4 eV on Ni) and PBE+U (U = 6.2 eV on Ni).", "Each ground state has the lowest of a few collinear magnetic orders, which needn't be the real crystal's.", "A method without structure_from relaxed the crystal itself. Its time sums all of its runs on this crystal, with any search of magnetic orders. A method with structure_from starts from that ground state, whose runs its time leaves out, and so does one with relaxed_again_from, which then relaxes the crystal by its own method. Runs on elements and free atoms, which many crystals share, are mostly left out too. Machines differ, so like runs' times can differ severalfold. K-points are counted before symmetry."], "measured": [{"quantity": "volume", "value": 13.53, "conditions": "at an unlisted temperature", "source": "Lufaso, Chemistry of Materials, 2004; COD 4000402"}, {"quantity": "a", "value": 5.755, "conditions": "at an unlisted temperature", "source": "Lufaso, Chemistry of Materials, 2004; COD 4000402"}, {"quantity": "c", "value": 7.075, "conditions": "at an unlisted temperature", "source": "Lufaso, Chemistry of Materials, 2004; COD 4000402"}], "calculated": {"the local density approximation": [{"method": "LDA", "program": "dft", "values": {"volume": 12.87, "a": 5.657, "c": 6.965}, "minus_measured": {"volume": -0.66, "a": -0.098, "c": -0.11}, "volume_above_measured_percent": -4.9, "magnetic_order": "antiferromagnetic", "vCPU_hours": 1.7, "longest_run": "LDA single point (30 atoms, 96 k-points, spin-polarised): 3.0 min on 16 vCPUs (Intel Xeon)"}], "GGAs": [{"method": "BLYP", "program": "dft", "values": {"volume": 14.37, "a": 5.87, "c": 7.224}, "minus_measured": {"volume": 0.84, "a": 0.115, "c": 0.149}, "volume_above_measured_percent": 6.2, "magnetic_order": "antiferromagnetic", "vCPU_hours": 1.2, "longest_run": "BLYP single point (30 atoms, 90 k-points, spin-polarised): 2.4 min on 16 vCPUs (AMD EPYC)"}, {"method": "PBE", "program": "dft", "values": {"volume": 13.84, "a": 5.797, "c": 7.134}, "minus_measured": {"volume": 0.31, "a": 0.042, "c": 0.059}, "volume_above_measured_percent": 2.3, "magnetic_order": "antiferromagnetic", "vCPU_hours": 1.2, "longest_run": "PBE single point (30 atoms, 90 k-points, spin-polarised): 1.8 min on 16 vCPUs (AMD EPYC)"}, {"method": "PBEsol", "program": "dft", "values": {"volume": 13.26, "a": 5.715, "c": 7.034}, "minus_measured": {"volume": -0.27, "a": -0.04, "c": -0.041}, "volume_above_measured_percent": -2.0, "magnetic_order": "antiferromagnetic", "vCPU_hours": 1.0, "longest_run": "PBEsol single point (30 atoms, 96 k-points, spin-polarised): 99 s on 16 vCPUs (AMD EPYC)"}, {"method": "revPBE", "program": "dft", "values": {"volume": 14.15, "a": 5.84, "c": 7.185}, "minus_measured": {"volume": 0.62, "a": 0.085, "c": 0.11}, "volume_above_measured_percent": 4.6, "magnetic_order": "antiferromagnetic", "vCPU_hours": 1.0, "longest_run": "revPBE single point (30 atoms, 90 k-points, spin-polarised): 94 s on 16 vCPUs (AMD EPYC)"}, {"method": "RPBE", "program": "dft", "values": {"volume": 14.27, "a": 5.857, "c": 7.206}, "minus_measured": {"volume": 0.74, "a": 0.102, "c": 0.131}, "volume_above_measured_percent": 5.5, "magnetic_order": "antiferromagnetic", "vCPU_hours": 1.4, "longest_run": "RPBE single point (30 atoms, 90 k-points, spin-polarised): 3.0 min on 16 vCPUs (AMD EPYC)"}], "GGAs with dispersion forces": [{"method": "PBE+D3", "program": "dft", "values": {"volume": 13.56, "a": 5.757, "c": 7.086}, "minus_measured": {"volume": 0.03, "a": 0.002, "c": 0.011}, "volume_above_measured_percent": 0.2, "magnetic_order": "antiferromagnetic", "vCPU_hours": 1.2, "longest_run": "PBE+D3 single point (30 atoms, 96 k-points, spin-polarised): 94 s on 16 vCPUs (AMD EPYC)"}, {"method": "revPBE+D3", "program": "dft", "values": {"volume": 13.61, "a": 5.764, "c": 7.096}, "minus_measured": {"volume": 0.08, "a": 0.009, "c": 0.021}, "volume_above_measured_percent": 0.6, "magnetic_order": "antiferromagnetic", "vCPU_hours": 1.2, "longest_run": "revPBE+D3 single point with band energies (30 atoms, 144 k-points, bands at 72 k-points, spin-polarised): 1.7 min on 16 vCPUs (AMD EPYC)"}], "meta-GGAs": [{"method": "r²SCAN", "program": "dft", "values": {"volume": 13.56, "a": 5.757, "c": 7.083}, "minus_measured": {"volume": 0.03, "a": 0.002, "c": 0.008}, "volume_above_measured_percent": 0.2, "magnetic_order": "antiferromagnetic", "vCPU_hours": 1.2, "longest_run": "r²SCAN single point with band energies (30 atoms, 144 k-points, bands at 72 k-points, spin-polarised): 2.2 min on 16 vCPUs (Intel Xeon)"}, {"method": "r²SCAN+D3", "program": "dft", "values": {"volume": 13.43, "a": 5.74, "c": 7.062}, "minus_measured": {"volume": -0.1, "a": -0.015, "c": -0.013}, "volume_above_measured_percent": -0.7, "magnetic_order": "antiferromagnetic", "vCPU_hours": 0.71, "longest_run": "r²SCAN+D3 single point with band energies (30 atoms, 144 k-points, bands at 72 k-points, spin-polarised): 47 s on 16 vCPUs (AMD EPYC)"}, {"method": "r²SCAN+D4", "program": "dft", "values": {"volume": 13.48, "a": 5.746, "c": 7.07}, "minus_measured": {"volume": -0.05, "a": -0.009, "c": -0.005}, "volume_above_measured_percent": -0.4, "magnetic_order": "antiferromagnetic", "vCPU_hours": 0.73, "longest_run": "r²SCAN+D4 single point (30 atoms, 24 k-points, spin-polarised, light settings): 49 s on 4 vCPUs (Intel Xeon)"}, {"method": "r²SCAN+rVV10", "program": "dft", "values": {"volume": 13.41, "a": 5.736, "c": 7.059}, "minus_measured": {"volume": -0.12, "a": -0.019, "c": -0.016}, "volume_above_measured_percent": -0.9, "magnetic_order": "antiferromagnetic", "vCPU_hours": 1.3, "longest_run": "r²SCAN+rVV10 single point (30 atoms, 144 k-points, spin-polarised): 99 s on 16 vCPUs (Intel Xeon)"}], "functionals with a Hubbard U": [{"method": "PBE+U", "program": "dft", "values": {"volume": 13.95, "a": 5.813, "c": 7.151}, "minus_measured": {"volume": 0.42, "a": 0.058, "c": 0.076}, "volume_above_measured_percent": 3.1, "magnetic_order": "antiferromagnetic", "vCPU_hours": 0.91, "longest_run": "PBE+U single point with band energies (30 atoms, 144 k-points, bands at 31 k-points, spin-polarised): 73 s on 16 vCPUs (AMD EPYC)"}, {"method": "r²SCAN+U", "program": "dft", "values": {"volume": 13.6, "a": 5.764, "c": 7.091}, "minus_measured": {"volume": 0.07, "a": 0.009, "c": 0.016}, "volume_above_measured_percent": 0.5, "magnetic_order": "antiferromagnetic", "vCPU_hours": 1.0, "longest_run": "r²SCAN+U single point (30 atoms, 144 k-points, spin-polarised): 61 s on 16 vCPUs (AMD EPYC)"}], "hybrid functionals": [{"method": "B3LYP", "program": "dft", "values": {"volume": 13.98, "a": 5.817, "c": 7.157}, "minus_measured": {"volume": 0.45, "a": 0.062, "c": 0.082}, "volume_above_measured_percent": 3.4, "magnetic_order": "antiferromagnetic", "vCPU_hours": 4.4, "longest_run": "B3LYP single point (30 atoms, 18 k-points, spin-polarised): 4.6 min on 16 vCPUs (AMD EPYC)"}, {"method": "HSE06", "program": "dft", "values": {"volume": 13.54, "a": 5.754, "c": 7.081}, "minus_measured": {"volume": 0.01, "a": -0.001, "c": 0.006}, "volume_above_measured_percent": 0.1, "magnetic_order": "antiferromagnetic, undecided", "vCPU_hours": 4.4, "longest_run": "HSE06 single point (30 atoms, 18 k-points, spin-polarised): 4.2 min on 16 vCPUs (AMD EPYC)"}, {"method": "HSE06+D3", "program": "dft", "values": {"volume": 13.17, "a": 5.701, "c": 7.017}, "minus_measured": {"volume": -0.36, "a": -0.054, "c": -0.058}, "volume_above_measured_percent": -2.7, "magnetic_order": "antiferromagnetic", "vCPU_hours": 6.5, "longest_run": "HSE06+D3 single point (30 atoms, 18 k-points, spin-polarised): 13 min on 16 vCPUs (Intel Xeon)"}, {"method": "HSEsol", "program": "dft", "values": {"volume": 13.16, "a": 5.7, "c": 7.015}, "minus_measured": {"volume": -0.37, "a": -0.055, "c": -0.06}, "volume_above_measured_percent": -2.7, "magnetic_order": "antiferromagnetic", "vCPU_hours": 13, "longest_run": "HSEsol relaxation (30 atoms, 18 k-points, spin-polarised, 7 steps): 21 min on 16 vCPUs (AMD EPYC)"}, {"method": "PBE0", "program": "dft", "values": {"volume": 13.53, "a": 5.754, "c": 7.08}, "minus_measured": {"volume": 0.0, "a": -0.001, "c": 0.005}, "volume_above_measured_percent": 0.0, "magnetic_order": "antiferromagnetic, undecided", "vCPU_hours": 4.2, "longest_run": "PBE0 single point (30 atoms, 18 k-points, spin-polarised): 6.0 min on 16 vCPUs (Intel Xeon)"}, {"method": "r²SCAN0", "program": "dft", "values": {"volume": 13.4, "a": 5.736, "c": 7.057}, "minus_measured": {"volume": -0.13, "a": -0.019, "c": -0.018}, "volume_above_measured_percent": -0.9, "magnetic_order": "antiferromagnetic, undecided", "vCPU_hours": 4.3, "longest_run": "r²SCAN0 single point (30 atoms, 18 k-points, spin-polarised): 6.0 min on 16 vCPUs (AMD EPYC)"}, {"method": "r²SCANh", "program": "dft", "values": {"volume": 13.49, "a": 5.748, "c": 7.072}, "minus_measured": {"volume": -0.04, "a": -0.007, "c": -0.003}, "volume_above_measured_percent": -0.3, "magnetic_order": "antiferromagnetic", "vCPU_hours": 4.5, "longest_run": "r²SCANh single point (30 atoms, 18 k-points, spin-polarised): 4.7 min on 16 vCPUs (AMD EPYC)"}]}}